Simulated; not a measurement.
{"formula": "FeOCl", "space_group": "Pmmn", "property": "formation and cohesive energy", "units": {"formation energy": "eV per atom", "cohesive energy": "eV per atom"}, "notes": ["A measured enthalpy of formation is usually for about 298 K, and from the elements in their standard states. It includes zero-point motion and the heat that the compound and its elements take up from 0 K, which a calculated formation energy leaves out.", "The measured volume is a single paper's, mostly at room temperature, and other papers' can differ from it by 1 or 2%.", "The starting structure is a measured one from the Crystallography Open Database, with 6 atoms in the primitive cell.", "The ground states with a U are in r²SCAN+U+rVV10 (U = 2.5 eV on Fe) and PBE+U (U = 3.5 eV on Fe).", "Each ground state has the lowest of a few collinear magnetic orders, which needn't be the real crystal's.", "A method without structure_from relaxed the crystal itself. Its time sums all of its runs on this crystal, with any search of magnetic orders. A method with structure_from starts from that ground state, whose runs its time leaves out, and so does one with relaxed_again_from, which then relaxes the crystal by its own method. Runs on elements and free atoms, which many crystals share, are mostly left out too. Machines differ, so like runs' times can differ severalfold. K-points are counted before symmetry."], "caution": "Some of these results are doubtful; see the notes after them.", "measured": [{"quantity": "enthalpy of formation", "value": -1.42, "conditions": "at 298 K, by solution calorimetry, taken here to be of the form with space group Pmmn", "source": "Stuve et al., Bureau of Mines Report of Investigations 8420, 1980"}, {"quantity": "cohesive energy", "value": 4.14, "conditions": "as an enthalpy, which we made from the first enthalpy of formation above and the elements' measured enthalpies of atomisation at 298 K", "source": "for the elements, McBride et al., NASA Glenn Coefficients for Calculating Thermodynamic Properties of Individual Species, 2002; Cox et al., CODATA Key Values for Thermodynamics, 1989", "remark": "Vibrations, and the free atoms' spin–orbit coupling, usually put such a value below the cohesive energy that is calculated without them, most of all with light or with heavy elements."}], "calculated": {"learned potentials": [{"method": "PET-OMATPES (a learned potential that was trained on r²SCAN), at its own relaxed structure and not DFT's", "program": "UPET 0.3.1; MACE 0.3.16; ASE 3.30", "values": {"formation energy": -1.327}, "minus_measured": {"formation energy": 0.093}, "vCPU_hours": 0.44, "longest_run": "The learned potentials MACE-MPA-0, PET-MAD, PET-OMat and PET-OMATPES, relaxation in each (8 atoms): 48 s on 4 vCPUs (AMD EPYC)"}], "the local density approximation": [{"method": "LDA", "program": "our DFT code", "notes": ["The ground state's runs didn't search the filling of the open d or f shell, so a state of lower energy, perhaps with a gap, may have been missed.", "Its PAW files were made for PBE, and in tests two programs' LDA formation energies typically differed by 0.01 eV per atom, and by 0.02 in oxides."], "values": {"formation energy": -1.15}, "minus_measured": {"formation energy": 0.27}, "volume_above_measured_percent": -19.7, "magnetic_order": "ferromagnetic, undecided", "vCPU_hours": 6.0, "longest_run": "Our DFT code, LDA relaxation (24 atoms, 288 k-points, spin-polarised, 2 steps): 3.2 min on 16 vCPUs (AMD EPYC)"}], "GGAs": [{"method": "BLYP", "program": "our DFT code", "caution": "Some of these results are doubtful; see the notes after them.", "values": {"formation energy": -1.135}, "minus_measured": {"formation energy": 0.285}, "volume_above_measured_percent": 59.2, "magnetic_order": "antiferromagnetic", "vCPU_hours": 3.3, "longest_run": "Our DFT code, BLYP relaxation, unconverged (6 atoms, 336 k-points, spin-polarised, 30 steps): 14 min on 4 vCPUs (Intel Xeon)"}, {"method": "PBE", "program": "VASP 6.6.1", "values": {"formation energy": -1.048}, "minus_measured": {"formation energy": 0.372}, "volume_above_measured_percent": 11.6, "magnetic_order": "antiferromagnetic"}, {"method": "PBE", "program": "our DFT code", "values": {"formation energy": -1.053}, "minus_measured": {"formation energy": 0.367}, "volume_above_measured_percent": 12.5, "magnetic_order": "antiferromagnetic", "vCPU_hours": 2.0, "longest_run": "Our DFT code, PBE relaxation (6 atoms, 336 k-points, spin-polarised, 18 steps): 4.9 min on 4 vCPUs (AMD EPYC)"}, {"method": "PBEsol", "program": "our DFT code", "values": {"formation energy": -1.05}, "minus_measured": {"formation energy": 0.37}, "volume_above_measured_percent": -0.1, "magnetic_order": "antiferromagnetic", "vCPU_hours": 2.0, "longest_run": "Our DFT code, PBEsol relaxation (6 atoms, 336 k-points, spin-polarised, 16 steps): 2.0 min on 4 vCPUs (Intel Xeon)", "notes_on_the_results": {"notes": ["Its formation energy is from hcp Fe (space group P6_3/mmc, antiferromagnetic in PBEsol, unlike the real metal; PBEsol puts this form 37 meV per atom lower than bcc Fe), O₂ molecules and Cl₂ molecules."]}}, {"method": "PBEsol", "program": "VASP 6.6.1", "values": {"formation energy": -1.049}, "minus_measured": {"formation energy": 0.371}, "volume_above_measured_percent": -0.4, "magnetic_order": "antiferromagnetic", "notes_on_the_results": {"notes": ["Its formation energy is from hcp Fe (space group P6_3/mmc, antiferromagnetic in PBEsol, unlike the real metal; PBEsol puts this form 36 meV per atom lower than bcc Fe), O₂ molecules and Cl₂ molecules."]}}, {"method": "revPBE", "program": "our DFT code", "caution": "Some of these results are doubtful; see the notes after them.", "values": {"formation energy": -0.974}, "minus_measured": {"formation energy": 0.446}, "volume_above_measured_percent": 32.5, "magnetic_order": "antiferromagnetic", "vCPU_hours": 1.7, "longest_run": "Our DFT code, revPBE relaxation (6 atoms, 336 k-points, spin-polarised, 28 steps): 4.8 min on 4 vCPUs (Intel Xeon)"}, {"method": "RPBE", "program": "our DFT code", "caution": "Some of these results are doubtful; see the notes after them.", "values": {"formation energy": -0.986}, "minus_measured": {"formation energy": 0.434}, "volume_above_measured_percent": 23.5, "magnetic_order": "antiferromagnetic", "vCPU_hours": 1.5, "longest_run": "Our DFT code, RPBE relaxation (6 atoms, 336 k-points, spin-polarised, 21 steps): 3.5 min on 4 vCPUs (Intel Xeon)"}], "GGAs with dispersion forces": [{"method": "BEEF-vdW", "program": "VASP 6.6.1", "values": {"formation energy": -1.14}, "minus_measured": {"formation energy": 0.28}, "volume_above_measured_percent": 6.3, "magnetic_order": "antiferromagnetic"}, {"method": "optB88-vdW", "program": "VASP 6.6.1", "values": {"formation energy": -1.258}, "minus_measured": {"formation energy": 0.162}, "volume_above_measured_percent": -1.8, "magnetic_order": "antiferromagnetic"}, {"method": "PBE+D3", "program": "our DFT code", "caution": "Some of these results are doubtful; see the notes after them.", "values": {"formation energy": -1.089}, "minus_measured": {"formation energy": 0.331}, "volume_above_measured_percent": -0.9, "magnetic_order": "antiferromagnetic", "vCPU_hours": 1.6, "longest_run": "Our DFT code, PBE+D3 relaxation (6 atoms, 336 k-points, spin-polarised, 13 steps): 3.0 min on 4 vCPUs (AMD EPYC)", "notes_on_the_results": {"notes": ["D3's coefficients change steeply with this crystal's size, which may have given it a false cell, energy, modulus or magnetic order."]}}, {"method": "rev-vdW-DF2", "program": "VASP 6.6.1", "values": {"formation energy": -1.173}, "minus_measured": {"formation energy": 0.247}, "volume_above_measured_percent": -2.3, "magnetic_order": "antiferromagnetic"}, {"method": "revPBE+D3", "program": "our DFT code", "caution": "Some of these results are doubtful; see the notes after them.", "values": {"formation energy": -1.038}, "minus_measured": {"formation energy": 0.382}, "volume_above_measured_percent": -0.9, "magnetic_order": "antiferromagnetic", "vCPU_hours": 1.1, "longest_run": "Our DFT code, revPBE+D3 relaxation (6 atoms, 336 k-points, spin-polarised, 14 steps): 3.2 min on 4 vCPUs (Intel Xeon)", "notes_on_the_results": {"notes": ["D3's coefficients change steeply with this crystal's size, which may have given it a false cell, energy, modulus or magnetic order."]}}, {"method": "rVV10", "program": "VASP 6.6.1", "values": {"formation energy": -1.198}, "minus_measured": {"formation energy": 0.222}, "volume_above_measured_percent": -1.5, "magnetic_order": "antiferromagnetic"}, {"method": "vdW-DF-cx", "program": "VASP 6.6.1", "values": {"formation energy": -1.141}, "minus_measured": {"formation energy": 0.279}, "volume_above_measured_percent": -2.0, "magnetic_order": "antiferromagnetic"}, {"method": "vdW-DF2", "program": "VASP 6.6.1", "values": {"formation energy": -1.314}, "minus_measured": {"formation energy": 0.106}, "volume_above_measured_percent": 5.1, "magnetic_order": "antiferromagnetic"}, {"method": "vdW-DF3-opt2", "program": "VASP 6.6.1", "values": {"formation energy": -1.198}, "minus_measured": {"formation energy": 0.222}, "volume_above_measured_percent": -3.6, "magnetic_order": "antiferromagnetic"}, {"method": "BEEF-vdW, with its ensemble's spread", "program": "VASP 6.6.1", "relaxed_again_from": "r²SCAN+U+rVV10", "magnetic_order_of_its_ground_state": "antiferromagnetic", "uncertainty_of_the_calculation": {"formation energy": 0.21}, "values": {"formation energy": -1.135}, "minus_measured": {"formation energy": 0.285}}], "meta-GGAs": [{"method": "LAK", "program": "VASP 6.6.1", "values": {"formation energy": -1.596}, "minus_measured": {"formation energy": -0.176}, "volume_above_measured_percent": 1.4, "magnetic_order": "antiferromagnetic"}, {"method": "r²SCAN", "program": "our DFT code", "values": {"formation energy": -1.425, "cohesive energy": 4.36}, "minus_measured": {"formation energy": -0.005, "cohesive energy": 0.22}, "volume_above_measured_percent": 2.5, "magnetic_order": "antiferromagnetic", "vCPU_hours": 1.9, "longest_run": "Our DFT code, r²SCAN relaxation (12 atoms, 40 k-points, spin-polarised, 14 steps): 1.9 min on 16 vCPUs (Intel Xeon)"}, {"method": "r²SCAN", "program": "VASP 6.6.1", "values": {"formation energy": -1.43, "cohesive energy": 4.35}, "minus_measured": {"formation energy": -0.01, "cohesive energy": 0.21}, "volume_above_measured_percent": 2.2, "magnetic_order": "antiferromagnetic"}, {"method": "r²SCAN", "program": "ABINIT 10.8.3", "notes": ["With this program's PAW files, the formation energies of some oxides, nitrides and fluorides lay 0.04 to 0.07 eV per atom from another program's in tests."], "values": {"formation energy": -1.418}, "minus_measured": {"formation energy": 0.002}, "volume_above_measured_percent": 3.0, "magnetic_order": "antiferromagnetic"}, {"method": "r²SCAN+D3", "program": "our DFT code", "values": {"formation energy": -1.448}, "minus_measured": {"formation energy": -0.028}, "volume_above_measured_percent": -1.0, "magnetic_order": "antiferromagnetic", "vCPU_hours": 1.3, "longest_run": "Our DFT code, r²SCAN+D3 relaxation (6 atoms, 180 k-points, spin-polarised, 11 steps): 4.9 min on 4 vCPUs (Intel Xeon)"}, {"method": "r²SCAN+D4", "program": "our DFT code", "values": {"formation energy": -1.476}, "minus_measured": {"formation energy": -0.056}, "volume_above_measured_percent": -1.0, "magnetic_order": "antiferromagnetic", "vCPU_hours": 1.7, "longest_run": "Our DFT code, r²SCAN+D4 relaxation (6 atoms, 180 k-points, spin-polarised, 11 steps): 4.8 min on 4 vCPUs (Intel Xeon)"}, {"method": "r²SCAN+rVV10", "program": "our DFT code", "values": {"formation energy": -1.469, "cohesive energy": 4.5}, "minus_measured": {"formation energy": -0.049, "cohesive energy": 0.36}, "volume_above_measured_percent": -2.0, "magnetic_order": "antiferromagnetic", "vCPU_hours": 1.6, "longest_run": "Our DFT code, r²SCAN+rVV10 single point (6 atoms, 384 k-points, spin-polarised): 76 s on 4 vCPUs (Intel Xeon)"}], "functionals with a Hubbard U": [{"method": "PBE+U", "program": "our DFT code", "is_fitted_to_such_measurements": true, "notes": ["The reference energies of O₂, F₂, Cl₂ and each metal with a U, and most values of U, were fitted to measured formation enthalpies, which may have included this crystal's."], "values": {"formation energy": -1.4}, "minus_measured": {"formation energy": 0.02}, "volume_above_measured_percent": 16.4, "magnetic_order": "antiferromagnetic", "vCPU_hours": 1.5, "longest_run": "Our DFT code, PBE+U relaxation (6 atoms, 80 k-points, spin-polarised, 16 steps): 2.0 min on 4 vCPUs (AMD EPYC)"}, {"method": "r²SCAN+U+rVV10", "program": "our DFT code", "is_fitted_to_such_measurements": true, "notes": ["The reference energies of O₂, F₂, Cl₂ and each metal with a U, and most values of U, were fitted to measured formation enthalpies, which may have included this crystal's."], "values": {"formation energy": -1.421}, "minus_measured": {"formation energy": -0.001}, "volume_above_measured_percent": -0.4, "magnetic_order": "antiferromagnetic", "vCPU_hours": 1.2, "longest_run": "Our DFT code, r²SCAN+U+rVV10 relaxation (6 atoms, 80 k-points, spin-polarised, 11 steps): 2.2 min on 4 vCPUs (Intel Xeon)"}], "hybrid functionals": [{"method": "B3LYP", "program": "our DFT code", "caution": "Some of these results are doubtful; see the notes after them.", "values": {"formation energy": -1.484}, "minus_measured": {"formation energy": -0.064}, "volume_above_measured_percent": 42.0, "magnetic_order": "antiferromagnetic", "vCPU_hours": 26, "longest_run": "Our DFT code, B3LYP relaxation (12 atoms, 32 k-points, spin-polarised, 27 steps): 60 min on 16 vCPUs (AMD EPYC)"}, {"method": "HSE06", "program": "our DFT code", "values": {"formation energy": -1.485}, "minus_measured": {"formation energy": -0.065}, "volume_above_measured_percent": 12.0, "magnetic_order": "antiferromagnetic", "vCPU_hours": 14, "longest_run": "Our DFT code, HSE06 relaxation (12 atoms, 32 k-points, spin-polarised, 12 steps): 23 min on 16 vCPUs (AMD EPYC)"}, {"method": "HSE06+D3", "program": "our DFT code", "values": {"formation energy": -1.513}, "minus_measured": {"formation energy": -0.093}, "volume_above_measured_percent": -0.9, "magnetic_order": "antiferromagnetic", "vCPU_hours": 6.9, "longest_run": "Our DFT code, HSE06+D3 relaxation (12 atoms, 32 k-points, spin-polarised, 7 steps): 7.8 min on 16 vCPUs (AMD EPYC)"}, {"method": "HSEsol", "program": "our DFT code", "values": {"formation energy": -1.501}, "minus_measured": {"formation energy": -0.081}, "volume_above_measured_percent": 3.5, "magnetic_order": "antiferromagnetic", "vCPU_hours": 9.5, "longest_run": "Our DFT code, HSEsol relaxation (12 atoms, 32 k-points, spin-polarised, 8 steps): 16 min on 16 vCPUs (AMD EPYC)"}, {"method": "PBE0", "program": "our DFT code", "values": {"formation energy": -1.489}, "minus_measured": {"formation energy": -0.069}, "volume_above_measured_percent": 11.9, "magnetic_order": "antiferromagnetic", "vCPU_hours": 12, "longest_run": "Our DFT code, PBE0 relaxation (12 atoms, 32 k-points, spin-polarised, 12 steps): 16 min on 16 vCPUs (Intel Xeon)"}, {"method": "r²SCAN0", "program": "our DFT code", "values": {"formation energy": -1.749}, "minus_measured": {"formation energy": -0.329}, "volume_above_measured_percent": 2.9, "magnetic_order": "antiferromagnetic", "vCPU_hours": 9.2, "longest_run": "Our DFT code, r²SCAN0 relaxation (12 atoms, 32 k-points, spin-polarised, 7 steps): 16 min on 16 vCPUs (AMD EPYC)"}, {"method": "r²SCANh", "program": "our DFT code", "values": {"formation energy": -1.553}, "minus_measured": {"formation energy": -0.133}, "volume_above_measured_percent": 2.9, "magnetic_order": "antiferromagnetic", "vCPU_hours": 8.0, "longest_run": "Our DFT code, r²SCANh relaxation (12 atoms, 32 k-points, spin-polarised, 6 steps): 11 min on 16 vCPUs (AMD EPYC)"}], "the RPA": [{"method": "RPA", "program": "VASP 6.6.1", "structure_from": "r²SCAN+U+rVV10", "magnetic_order_of_its_ground_state": "antiferromagnetic", "qualified_as": {"formation energy": "from ferromagnetic bcc Fe, O₂ molecules and Cl₂ molecules"}, "uncertainty_of_the_calculation": {"formation energy": 0.06, "cohesive energy": 0.21}, "notes": ["In our tests on six magnetic compounds with O, S or F and no f element, VASP's RPA missed the measured formation enthalpies by 0.05 eV per atom on average (r²SCAN by 0.08), and bound NiO 0.12 too weakly.", "The RPA's orbitals, r²SCAN's and not PBEsol's, were chosen here partly because they matched measured energies and volumes slightly better, in tests that may have included this crystal."], "values": {"formation energy": -1.42, "cohesive energy": 4.03}, "minus_measured": {"formation energy": 0.0, "cohesive energy": -0.11}}]}, "without_a_value": [{"methods": ["AM05 in VASP", "revTPSS in VASP"], "why": "It gave no result. The electrons did not reach self-consistency."}, {"methods": ["optB86b-vdW in VASP"], "why": "It ran, and gave no value of this that we count. Its report says: Elemental Fe couldn't be calculated in optB86b-vdW, so there is no formation energy."}, {"methods": ["SCAN in VASP"], "why": "Our set-up doesn't run it."}, {"methods": ["r²SCAN-L in VASP"], "why": "Our set-up doesn't run it."}, {"methods": ["OFR2 in VASP"], "why": "Our set-up doesn't run it."}, {"methods": ["AFQMC on cohesion"], "why": "Our set-up doesn't run it: As it's set up here, AFQMC walks closed shells at one k-point, so it takes only an insulator without moments, and this crystal isn't one."}, {"methods": ["diffusion Monte Carlo on cohesion"], "why": "Our set-up doesn't run it: As it's set up here, diffusion Monte Carlo takes only an insulator without moments, and this crystal isn't one."}], "notes_on_the_results": {"notes_on_several_methods": [{"methods": ["BLYP", "revPBE", "RPBE", "B3LYP"], "note": "Its relaxation moved far from the starting structure, so its bonding may differ from the real crystal's."}, {"methods": ["BLYP", "revPBE", "RPBE", "B3LYP"], "note": "Its layers, chains or molecules are all but unbound in this functional, so its volume probably depends on where the relaxation stopped."}]}}